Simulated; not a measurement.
{"formula": "Be4Si2O7(OH)2", "space_group": "Cmc2_1", "property": "cell", "units": {"volume": "Å³ per atom", "a": "Å", "b": "Å", "c": "Å"}, "notes": ["The measured volume is a single paper's, mostly at room temperature, and other papers' can differ from it by 1 or 2%.", "A calculated cell leaves out zero-point and thermal expansion, unless its method names them.", "The starting structure is a measured one from the Crystallography Open Database, with 34 atoms in the primitive cell.", "A method without structure_from relaxed the crystal itself. Its time sums all of its runs on this crystal, with any search of magnetic orders. A method with structure_from starts from that ground state, whose runs its time leaves out, and so does one with relaxed_again_from, which then relaxes the crystal by its own method. Runs on elements and free atoms, which many crystals share, are mostly left out too. Machines differ, so like runs' times can differ severalfold. K-points are counted before symmetry."], "measured": [{"quantity": "volume", "value": 8.94, "conditions": "at an unlisted temperature", "source": "Downs and Ross, American Mineralogist 72, 979, 1987; COD 9001104"}, {"quantity": "a", "value": 8.713, "conditions": "at an unlisted temperature", "source": "Downs and Ross, American Mineralogist 72, 979, 1987; COD 9001104"}, {"quantity": "b", "value": 15.268, "conditions": "at an unlisted temperature", "source": "Downs and Ross, American Mineralogist 72, 979, 1987; COD 9001104"}, {"quantity": "c", "value": 4.568, "conditions": "at an unlisted temperature", "source": "Downs and Ross, American Mineralogist 72, 979, 1987; COD 9001104"}], "calculated": {"the local density approximation": [{"method": "LDA", "program": "our DFT code", "values": {"volume": 8.49, "a": 8.595, "b": 14.894, "c": 4.51}, "minus_measured": {"volume": -0.45, "a": -0.118, "b": -0.374, "c": -0.058}, "volume_above_measured_percent": -5.0, "vCPU_hours": 0.13, "longest_run": "Our DFT code, LDA single point (34 atoms, 144 k-points): 18 s on 4 vCPUs (AMD EPYC)"}], "GGAs": [{"method": "AM05", "program": "VASP 6.6.1", "values": {"volume": 9.07, "a": 8.76, "b": 15.338, "c": 4.592}, "minus_measured": {"volume": 0.13, "a": 0.047, "b": 0.07, "c": 0.024}, "volume_above_measured_percent": 1.5}, {"method": "BLYP", "program": "our DFT code", "values": {"volume": 9.46, "a": 8.849, "b": 15.624, "c": 4.653}, "minus_measured": {"volume": 0.52, "a": 0.136, "b": 0.356, "c": 0.085}, "volume_above_measured_percent": 5.9, "vCPU_hours": 0.12, "longest_run": "Our DFT code, BLYP single point (34 atoms, 120 k-points): 16 s on 4 vCPUs (AMD EPYC)"}, {"method": "PBE", "program": "our DFT code", "values": {"volume": 9.23, "a": 8.798, "b": 15.452, "c": 4.618}, "minus_measured": {"volume": 0.29, "a": 0.085, "b": 0.184, "c": 0.05}, "volume_above_measured_percent": 3.3, "vCPU_hours": 0.11, "longest_run": "Our DFT code, PBE single point (34 atoms, 120 k-points): 18 s on 4 vCPUs (AMD EPYC)"}, {"method": "PBEsol", "program": "our DFT code", "values": {"volume": 8.89, "a": 8.71, "b": 15.187, "c": 4.569}, "minus_measured": {"volume": -0.05, "a": -0.003, "b": -0.081, "c": 0.001}, "volume_above_measured_percent": -0.5, "vCPU_hours": 0.13, "longest_run": "Our DFT code, PBEsol single point (34 atoms, 120 k-points): 18 s on 4 vCPUs (AMD EPYC)"}, {"method": "revPBE", "program": "our DFT code", "values": {"volume": 9.51, "a": 8.87, "b": 15.65, "c": 4.657}, "minus_measured": {"volume": 0.57, "a": 0.157, "b": 0.382, "c": 0.089}, "volume_above_measured_percent": 6.4, "vCPU_hours": 0.12, "longest_run": "Our DFT code, revPBE single point (34 atoms, 120 k-points): 18 s on 4 vCPUs (AMD EPYC)"}, {"method": "RPBE", "program": "our DFT code", "values": {"volume": 9.58, "a": 8.888, "b": 15.697, "c": 4.668}, "minus_measured": {"volume": 0.64, "a": 0.175, "b": 0.429, "c": 0.1}, "volume_above_measured_percent": 7.2, "vCPU_hours": 0.15, "longest_run": "Our DFT code, RPBE single point (34 atoms, 120 k-points): 20 s on 4 vCPUs (AMD EPYC)"}, {"method": "PBEsol, at 300 K with vibrations, on the crystal relaxed again in that", "program": "Our DFT code; the learned potential PET-OMAD; the learned potential PET-MAD; the learned potential PET-OMat", "relaxed_again_from": "r²SCAN", "calculation": "quasi-harmonic phonons", "notes": ["Learned potentials only chose its wavevectors and screened its stability."], "values": {"volume": 9.05}, "details": {"volume": "and 8.89 without them"}, "minus_measured": {"volume": 0.11}, "vCPU_hours": 5.4, "longest_run": "Our DFT code, PBEsol single point (68 atoms, 3×3×3 k-mesh): 30 s on 16 vCPUs (AMD EPYC)"}], "GGAs with dispersion forces": [{"method": "BEEF-vdW", "program": "VASP 6.6.1", "values": {"volume": 9.31, "a": 8.823, "b": 15.489, "c": 4.632}, "minus_measured": {"volume": 0.37, "a": 0.11, "b": 0.221, "c": 0.064}, "volume_above_measured_percent": 4.2}, {"method": "optB86b-vdW", "program": "VASP 6.6.1", "values": {"volume": 8.91, "a": 8.72, "b": 15.175, "c": 4.578}, "minus_measured": {"volume": -0.03, "a": 0.007, "b": -0.093, "c": 0.01}, "volume_above_measured_percent": -0.3}, {"method": "optB88-vdW", "program": "VASP 6.6.1", "values": {"volume": 8.96, "a": 8.732, "b": 15.218, "c": 4.587}, "minus_measured": {"volume": 0.02, "a": 0.019, "b": -0.05, "c": 0.019}, "volume_above_measured_percent": 0.3}, {"method": "PBE+D3", "program": "our DFT code", "values": {"volume": 8.85, "a": 8.699, "b": 15.146, "c": 4.569}, "minus_measured": {"volume": -0.09, "a": -0.014, "b": -0.122, "c": 0.001}, "volume_above_measured_percent": -0.9, "vCPU_hours": 0.12, "longest_run": "Our DFT code, PBE+D3 single point (34 atoms, 120 k-points): 18 s on 4 vCPUs (AMD EPYC)"}, {"method": "rev-vdW-DF2", "program": "VASP 6.6.1", "values": {"volume": 8.95, "a": 8.731, "b": 15.207, "c": 4.584}, "minus_measured": {"volume": 0.01, "a": 0.018, "b": -0.061, "c": 0.016}, "volume_above_measured_percent": 0.2}, {"method": "revPBE+D3", "program": "our DFT code", "values": {"volume": 8.73, "a": 8.663, "b": 15.037, "c": 4.557}, "minus_measured": {"volume": -0.21, "a": -0.05, "b": -0.231, "c": -0.011}, "volume_above_measured_percent": -2.3, "vCPU_hours": 0.17, "longest_run": "Our DFT code, revPBE+D3 single point with band energies (34 atoms, 32 k-points, bands at 64 k-points): 19 s on 16 vCPUs (Intel Xeon)"}, {"method": "rVV10", "program": "VASP 6.6.1", "values": {"volume": 9.08, "a": 8.761, "b": 15.286, "c": 4.609}, "minus_measured": {"volume": 0.14, "a": 0.048, "b": 0.018, "c": 0.041}, "volume_above_measured_percent": 1.6}, {"method": "vdW-DF-cx", "program": "VASP 6.6.1", "values": {"volume": 8.89, "a": 8.717, "b": 15.16, "c": 4.576}, "minus_measured": {"volume": -0.05, "a": 0.004, "b": -0.108, "c": 0.008}, "volume_above_measured_percent": -0.5}, {"method": "vdW-DF2", "program": "VASP 6.6.1", "values": {"volume": 9.38, "a": 8.841, "b": 15.506, "c": 4.652}, "minus_measured": {"volume": 0.44, "a": 0.128, "b": 0.238, "c": 0.084}, "volume_above_measured_percent": 4.9}, {"method": "vdW-DF3-opt2", "program": "VASP 6.6.1", "values": {"volume": 8.88, "a": 8.712, "b": 15.16, "c": 4.575}, "minus_measured": {"volume": -0.06, "a": -0.001, "b": -0.108, "c": 0.007}, "volume_above_measured_percent": -0.6}], "meta-GGAs": [{"method": "LAK", "program": "VASP 6.6.1", "values": {"volume": 8.99, "a": 8.725, "b": 15.291, "c": 4.584}, "minus_measured": {"volume": 0.05, "a": 0.012, "b": 0.023, "c": 0.016}, "volume_above_measured_percent": 0.7}, {"method": "MS2", "program": "VASP 6.6.1", "values": {"volume": 8.86, "a": 8.691, "b": 15.21, "c": 4.558}, "minus_measured": {"volume": -0.08, "a": -0.022, "b": -0.058, "c": -0.01}, "volume_above_measured_percent": -0.8}, {"method": "revTPSS", "program": "VASP 6.6.1", "values": {"volume": 9.09, "a": 8.767, "b": 15.351, "c": 4.591}, "minus_measured": {"volume": 0.15, "a": 0.054, "b": 0.083, "c": 0.023}, "volume_above_measured_percent": 1.7}, {"method": "r²SCAN", "program": "our DFT code", "values": {"volume": 8.89, "a": 8.703, "b": 15.224, "c": 4.564}, "minus_measured": {"volume": -0.05, "a": -0.01, "b": -0.044, "c": -0.004}, "volume_above_measured_percent": -0.5, "vCPU_hours": 0.27, "longest_run": "Our DFT code, r²SCAN single point (34 atoms, 32 k-points, spin-polarised): 18 s on 4 vCPUs (AMD EPYC)"}, {"method": "r²SCAN", "program": "VASP 6.6.1", "values": {"volume": 8.93, "a": 8.711, "b": 15.245, "c": 4.571}, "minus_measured": {"volume": -0.01, "a": -0.002, "b": -0.023, "c": 0.003}, "volume_above_measured_percent": -0.1}, {"method": "r²SCAN+D3", "program": "our DFT code", "values": {"volume": 8.73, "a": 8.657, "b": 15.095, "c": 4.544}, "minus_measured": {"volume": -0.21, "a": -0.056, "b": -0.173, "c": -0.024}, "volume_above_measured_percent": -2.3, "vCPU_hours": 0.21, "longest_run": "Our DFT code, r²SCAN+D3 single point (34 atoms, 32 k-points, spin-polarised): 14 s on 4 vCPUs (AMD EPYC)"}, {"method": "r²SCAN+D4", "program": "our DFT code", "values": {"volume": 8.76, "a": 8.664, "b": 15.118, "c": 4.547}, "minus_measured": {"volume": -0.18, "a": -0.049, "b": -0.15, "c": -0.021}, "volume_above_measured_percent": -2.0, "vCPU_hours": 0.25, "longest_run": "Our DFT code, r²SCAN+D4 relaxation (34 atoms, 32 k-points, 7 steps): 18 s on 16 vCPUs (Intel Xeon)"}, {"method": "r²SCAN+rVV10", "program": "our DFT code", "values": {"volume": 8.75, "a": 8.665, "b": 15.103, "c": 4.548}, "minus_measured": {"volume": -0.19, "a": -0.048, "b": -0.165, "c": -0.02}, "volume_above_measured_percent": -2.0, "vCPU_hours": 0.29, "longest_run": "Our DFT code, r²SCAN+rVV10 single point with band energies (34 atoms, 32 k-points, bands at 65 k-points): 26 s on 16 vCPUs (AMD EPYC)"}, {"method": "SCAN", "program": "VASP 6.6.1", "values": {"volume": 8.79, "a": 8.667, "b": 15.152, "c": 4.552}, "minus_measured": {"volume": -0.15, "a": -0.046, "b": -0.116, "c": -0.016}, "volume_above_measured_percent": -1.6}, {"method": "r²SCAN, at 300 K with vibrations", "program": "Our DFT code; the learned potential PET-OMAD; the learned potential PET-MAD; the learned potential PET-OMat", "structure_from": "r²SCAN", "calculation": "quasi-harmonic phonons", "notes": ["Learned potentials only chose its wavevectors and screened its stability."], "values": {"volume": 9.04}, "details": {"volume": "and 8.89 without them"}, "minus_measured": {"volume": 0.1}, "vCPU_hours": 7.0, "longest_run": "Our DFT code, r²SCAN single point (68 atoms, 3×3×3 k-mesh): 31 s on 16 vCPUs (AMD EPYC)"}], "hybrid functionals": [{"method": "B3LYP", "program": "our DFT code", "values": {"volume": 9.18, "a": 8.767, "b": 15.456, "c": 4.605}, "minus_measured": {"volume": 0.24, "a": 0.054, "b": 0.188, "c": 0.037}, "volume_above_measured_percent": 2.7, "vCPU_hours": 0.61, "longest_run": "Our DFT code, B3LYP relaxation (34 atoms, 12 k-points, 7 steps): 46 s on 16 vCPUs (Intel Xeon)"}, {"method": "HSE06", "program": "our DFT code", "values": {"volume": 8.98, "a": 8.722, "b": 15.313, "c": 4.572}, "minus_measured": {"volume": 0.04, "a": 0.009, "b": 0.045, "c": 0.004}, "volume_above_measured_percent": 0.5, "vCPU_hours": 0.46, "longest_run": "Our DFT code, HSE06 single point with band energies (34 atoms, 32 k-points, bands at 1 k-point): 27 s on 16 vCPUs (AMD EPYC)"}, {"method": "HSE06+D3", "program": "our DFT code", "values": {"volume": 8.64, "a": 8.631, "b": 15.039, "c": 4.529}, "minus_measured": {"volume": -0.3, "a": -0.082, "b": -0.229, "c": -0.039}, "volume_above_measured_percent": -3.3, "vCPU_hours": 0.61, "longest_run": "Our DFT code, HSE06 single point with band energies (34 atoms, 32 k-points, bands at 2 k-points): 43 s on 16 vCPUs (AMD EPYC)"}, {"method": "HSEsol", "program": "our DFT code", "values": {"volume": 8.75, "a": 8.661, "b": 15.134, "c": 4.54}, "minus_measured": {"volume": -0.19, "a": -0.052, "b": -0.134, "c": -0.028}, "volume_above_measured_percent": -2.1, "vCPU_hours": 1.1, "longest_run": "Our DFT code, HSEsol relaxation (34 atoms, 12 k-points, 6 steps): 1.9 min on 16 vCPUs (AMD EPYC)"}, {"method": "PBE0", "program": "our DFT code", "values": {"volume": 8.97, "a": 8.72, "b": 15.308, "c": 4.572}, "minus_measured": {"volume": 0.03, "a": 0.007, "b": 0.04, "c": 0.004}, "volume_above_measured_percent": 0.4, "vCPU_hours": 0.63, "longest_run": "Our DFT code, PBE0 single point with band energies (34 atoms, 32 k-points, bands at 1 k-point): 40 s on 16 vCPUs (Intel Xeon)"}, {"method": "r²SCAN0", "program": "our DFT code", "values": {"volume": 8.78, "a": 8.665, "b": 15.167, "c": 4.541}, "minus_measured": {"volume": -0.16, "a": -0.048, "b": -0.101, "c": -0.027}, "volume_above_measured_percent": -1.8, "vCPU_hours": 0.56, "longest_run": "Our DFT code, r²SCAN0 single point with band energies (34 atoms, 32 k-points, bands at 1 k-point): 35 s on 16 vCPUs (AMD EPYC)"}, {"method": "r²SCANh", "program": "our DFT code", "values": {"volume": 8.85, "a": 8.687, "b": 15.203, "c": 4.555}, "minus_measured": {"volume": -0.09, "a": -0.026, "b": -0.065, "c": -0.013}, "volume_above_measured_percent": -1.0, "vCPU_hours": 0.65, "longest_run": "Our DFT code, r²SCANh single point with band energies (34 atoms, 32 k-points, bands at 1 k-point): 63 s on 16 vCPUs (Intel Xeon)"}], "quantum Monte Carlo and coupled clusters": [{"method": "AFQMC", "program": "Our DFT code; VASP 6.6.1", "structure_from": "r²SCAN", "calculation": "AFQMC on the volume", "qualified_as": {"volume": "in a supercell of 34 atoms, carried to the infinite crystal by the RPA"}, "uncertainty_of_the_calculation": {"volume": 0.11}, "notes": ["Our DFT code calculated the energy by auxiliary-field quantum Monte Carlo (AFQMC) at 8.05, 8.89 and 9.83 Å³ per atom, in a supercell of 34 atoms at one k-point, with a basis made from PBEsol's orbitals. VASP carried it to the infinite crystal by the random-phase approximation (RPA) on Hartree–Fock orbitals. The cell's shape changes as it does under a slight pressure in r²SCAN. At each volume, r²SCAN relaxed the atoms."], "values": {"volume": 8.93}, "minus_measured": {"volume": -0.01}}]}, "without_a_value": [{"methods": ["OFR2 in VASP"], "why": "Our set-up doesn't run it."}]}